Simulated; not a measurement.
{"formula": "HoNiSb", "space_group": "F-43m", "property": "effective moment of the f ion", "units": {"effective moment of the f ion": "μB"}, "notes": ["The starting structure is a measured one from the Crystallography Open Database, with 3 atoms in the primitive cell.", "Our PAW files hold the 4f electrons of Ho in the core, as those of a trivalent ion, so its 4f moments and levels are left out unless a method treats that shell by name.", "A method without structure_from relaxed the crystal itself. Its time sums all of its runs on this crystal, with any search of magnetic orders. A method with structure_from starts from that ground state, whose runs its time leaves out, and so does one with relaxed_again_from, which then relaxes the crystal by its own method. Runs on elements and free atoms, which many crystals share, are mostly left out too. Machines differ, so like runs' times can differ severalfold. K-points are counted before symmetry."], "measured": [{"quantity": "effective moment of the f ion", "value": 10.7, "conditions": "from the magnetic susceptibility", "source": "quoted by Baidak and Lukoyanov, Materials, 2022"}], "calculated": {"other methods": [{"method": "the free ion's multiplets, at 300 K", "program": "Elk 10.2.4; Quantum ESPRESSO 7.5 for the free ion's tabulated level and orbital", "structure_from": "r²SCAN", "calculation": "the Hubbard-I limit", "values": {"effective moment of the f ion": 10.5}, "minus_measured": {"effective moment of the f ion": -0.2}, "vCPU_hours": 0.094, "longest_run": "Elk, PBEsol all-electron ground state with f electrons in the core (3 atoms): 30 s on 4 vCPUs (AMD EPYC)"}]}, "notes_on_the_results": {"notes": ["A measured effective moment comes from a fit, which the crystal field, mixed valence and the conduction electrons all shift from the free ion's."]}}